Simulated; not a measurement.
{"formula": "V3Si", "space_group": "Pm-3n", "property": "cell", "units": {"volume": "Å³ per atom", "a": "Å"}, "notes": ["The measured volume is a single paper's, mostly at room temperature, and other papers' can differ from it by 1 or 2%.", "A calculated cell leaves out zero-point and thermal expansion, unless its method names them.", "The starting structure is a measured one from the Crystallography Open Database, with 8 atoms in the primitive cell.", "Each ground state has the lowest of a few collinear magnetic orders, which needn't be the real crystal's.", "A method without structure_from relaxed the crystal itself. Its time sums all of its runs on this crystal, with any search of magnetic orders. A method with structure_from starts from that ground state, whose runs its time leaves out, and so does one with relaxed_again_from, which then relaxes the crystal by its own method. Runs on elements and free atoms, which many crystals share, are mostly left out too. Machines differ, so like runs' times can differ severalfold. K-points are counted before symmetry."], "measured": [{"quantity": "volume", "value": 13.24, "conditions": "at an unlisted temperature", "source": "Kitchingman et al., Journal of Applied Crystallography 12, 473, 1979; COD 2300555"}, {"quantity": "a", "value": 4.732, "conditions": "at an unlisted temperature", "source": "Kitchingman et al., Journal of Applied Crystallography 12, 473, 1979; COD 2300555"}], "calculated": {"learned potentials": [{"method": "MACE-MPA-0 (a learned potential that was trained on PBE), at its own relaxed structure and not DFT's", "program": "UPET 0.3.1; MACE 0.3.16; ASE 3.30", "calculation": "a look by learned potentials", "values": {"volume": 12.69}, "minus_measured": {"volume": -0.55}, "vCPU_hours": 0.27, "longest_run": "The learned potentials MACE-MPA-0, PET-MAD, PET-OMat and PET-OMATPES, relaxation in each (16 atoms): 38 s on 4 vCPUs (Intel Xeon)", "time_is_shared_with": ["PET-OMATPES", "PET-OMat"]}, {"method": "PET-OMat (a learned potential that was trained on PBE), at its own relaxed structure and not DFT's", "program": "UPET 0.3.1; MACE 0.3.16; ASE 3.30", "calculation": "a look by learned potentials", "values": {"volume": 12.99}, "minus_measured": {"volume": -0.25}, "vCPU_hours": 0.27, "longest_run": "The learned potentials MACE-MPA-0, PET-MAD, PET-OMat and PET-OMATPES, relaxation in each (16 atoms): 38 s on 4 vCPUs (Intel Xeon)", "time_is_shared_with": ["PET-OMATPES", "MACE-MPA-0"]}, {"method": "PET-OMATPES (a learned potential that was trained on r²SCAN), at its own relaxed structure and not DFT's", "program": "UPET 0.3.1; MACE 0.3.16; ASE 3.30", "calculation": "a look by learned potentials", "values": {"volume": 12.83}, "minus_measured": {"volume": -0.41}, "vCPU_hours": 0.27, "longest_run": "The learned potentials MACE-MPA-0, PET-MAD, PET-OMat and PET-OMATPES, relaxation in each (16 atoms): 38 s on 4 vCPUs (Intel Xeon)", "time_is_shared_with": ["PET-OMat", "MACE-MPA-0"]}], "the local density approximation": [{"method": "LDA", "program": "our DFT code", "values": {"volume": 12.22, "a": 4.606}, "minus_measured": {"volume": -1.02, "a": -0.126}, "volume_above_measured_percent": -7.8, "magnetic_order": "none", "vCPU_hours": 0.35, "longest_run": "Our DFT code, LDA single point (16 atoms, 250 k-points, spin-polarised, light settings): 2.1 min on 4 vCPUs (Intel Xeon)"}], "GGAs": [{"method": "AM05", "program": "VASP 6.6.1", "values": {"volume": 12.52, "a": 4.645}, "minus_measured": {"volume": -0.72, "a": -0.087}, "volume_above_measured_percent": -5.4, "magnetic_order": "none"}, {"method": "BLYP", "program": "our DFT code", "values": {"volume": 13.43, "a": 4.754}, "minus_measured": {"volume": 0.19, "a": 0.022}, "volume_above_measured_percent": 1.4, "magnetic_order": "none", "vCPU_hours": 0.4, "longest_run": "Our DFT code, BLYP single point (16 atoms, 250 k-points, spin-polarised, light settings): 86 s on 4 vCPUs (AMD EPYC)"}, {"method": "PBE", "program": "VASP 6.6.1", "values": {"volume": 12.99, "a": 4.701}, "minus_measured": {"volume": -0.25, "a": -0.031}, "volume_above_measured_percent": -2.0, "magnetic_order": "none"}, {"method": "PBE", "program": "our DFT code", "values": {"volume": 12.98, "a": 4.701}, "minus_measured": {"volume": -0.26, "a": -0.031}, "volume_above_measured_percent": -2.0, "magnetic_order": "none", "vCPU_hours": 0.34, "longest_run": "Our DFT code, PBE single point (16 atoms, 250 k-points, spin-polarised, light settings): 96 s on 4 vCPUs (AMD EPYC)"}, {"method": "PBEsol", "program": "our DFT code", "values": {"volume": 12.56, "a": 4.649}, "minus_measured": {"volume": -0.68, "a": -0.083}, "volume_above_measured_percent": -5.2, "magnetic_order": "none", "vCPU_hours": 0.46, "longest_run": "Our DFT code, PBEsol single point (16 atoms, 250 k-points, spin-polarised, light settings): 2.2 min on 4 vCPUs (Intel Xeon)"}, {"method": "PBEsol", "program": "VASP 6.6.1", "values": {"volume": 12.57, "a": 4.651}, "minus_measured": {"volume": -0.67, "a": -0.081}, "volume_above_measured_percent": -5.1, "magnetic_order": "none"}, {"method": "revPBE", "program": "our DFT code", "values": {"volume": 13.18, "a": 4.725}, "minus_measured": {"volume": -0.06, "a": -0.007}, "volume_above_measured_percent": -0.5, "magnetic_order": "none", "vCPU_hours": 0.43, "longest_run": "Our DFT code, revPBE single point (16 atoms, 250 k-points, spin-polarised, light settings): 1.8 min on 4 vCPUs (AMD EPYC)"}, {"method": "RPBE", "program": "our DFT code", "values": {"volume": 13.26, "a": 4.734}, "minus_measured": {"volume": 0.02, "a": 0.002}, "volume_above_measured_percent": 0.1, "magnetic_order": "none", "vCPU_hours": 0.36, "longest_run": "Our DFT code, RPBE single point (16 atoms, 250 k-points, spin-polarised, light settings): 92 s on 4 vCPUs (AMD EPYC)"}], "GGAs with dispersion forces": [{"method": "BEEF-vdW", "program": "VASP 6.6.1", "values": {"volume": 12.98, "a": 4.7}, "minus_measured": {"volume": -0.26, "a": -0.032}, "volume_above_measured_percent": -2.0, "magnetic_order": "none"}, {"method": "optB86b-vdW", "program": "VASP 6.6.1", "values": {"volume": 12.77, "a": 4.675}, "minus_measured": {"volume": -0.47, "a": -0.057}, "volume_above_measured_percent": -3.6, "magnetic_order": "none"}, {"method": "optB88-vdW", "program": "VASP 6.6.1", "values": {"volume": 12.93, "a": 4.694}, "minus_measured": {"volume": -0.31, "a": -0.038}, "volume_above_measured_percent": -2.4, "magnetic_order": "none"}, {"method": "PBE+D3", "program": "our DFT code", "values": {"volume": 12.44, "a": 4.634}, "minus_measured": {"volume": -0.8, "a": -0.098}, "volume_above_measured_percent": -6.1, "magnetic_order": "none", "vCPU_hours": 0.37, "longest_run": "Our DFT code, PBE+D3 single point (16 atoms, 250 k-points, spin-polarised, light settings): 2.2 min on 4 vCPUs (Intel Xeon)"}, {"method": "rev-vdW-DF2", "program": "VASP 6.6.1", "values": {"volume": 12.78, "a": 4.677}, "minus_measured": {"volume": -0.46, "a": -0.055}, "volume_above_measured_percent": -3.5, "magnetic_order": "none"}, {"method": "revPBE+D3", "program": "our DFT code", "values": {"volume": 12.15, "a": 4.597}, "minus_measured": {"volume": -1.09, "a": -0.135}, "volume_above_measured_percent": -8.3, "magnetic_order": "none", "vCPU_hours": 0.4, "longest_run": "Our DFT code, revPBE+D3 single point (16 atoms, 250 k-points, spin-polarised, light settings): 2.0 min on 4 vCPUs (Intel Xeon)"}, {"method": "rVV10", "program": "VASP 6.6.1", "values": {"volume": 13.09, "a": 4.713}, "minus_measured": {"volume": -0.15, "a": -0.019}, "volume_above_measured_percent": -1.2, "magnetic_order": "none"}, {"method": "vdW-DF-cx", "program": "VASP 6.6.1", "values": {"volume": 12.64, "a": 4.658}, "minus_measured": {"volume": -0.6, "a": -0.074}, "volume_above_measured_percent": -4.6, "magnetic_order": "none"}, {"method": "vdW-DF2", "program": "VASP 6.6.1", "values": {"volume": 13.58, "a": 4.771}, "minus_measured": {"volume": 0.34, "a": 0.039}, "volume_above_measured_percent": 2.5, "magnetic_order": "none"}, {"method": "vdW-DF3-opt2", "program": "VASP 6.6.1", "values": {"volume": 12.74, "a": 4.671}, "minus_measured": {"volume": -0.5, "a": -0.061}, "volume_above_measured_percent": -3.8, "magnetic_order": "none"}], "meta-GGAs": [{"method": "LAK", "program": "VASP 6.6.1", "values": {"volume": 13.29, "a": 4.737}, "minus_measured": {"volume": 0.05, "a": 0.005}, "volume_above_measured_percent": 0.3, "magnetic_order": "antiferromagnetic"}, {"method": "MS2", "program": "VASP 6.6.1", "notes": ["In our tests on magnetic metals, MS2's runs in VASP on one structure settled in states up to 0.17 eV per atom apart."], "values": {"volume": 12.76, "a": 4.673}, "minus_measured": {"volume": -0.48, "a": -0.059}, "volume_above_measured_percent": -3.7, "magnetic_order": "ferromagnetic, undecided"}, {"method": "revTPSS", "program": "VASP 6.6.1", "values": {"volume": 12.66, "a": 4.662}, "minus_measured": {"volume": -0.58, "a": -0.07}, "volume_above_measured_percent": -4.4, "magnetic_order": "ferromagnetic, undecided"}, {"method": "r²SCAN", "program": "our DFT code", "values": {"volume": 12.79, "a": 4.677}, "minus_measured": {"volume": -0.45, "a": -0.055}, "volume_above_measured_percent": -3.4, "magnetic_order": "ferromagnetic, undecided", "vCPU_hours": 1.0, "longest_run": "Our DFT code, r²SCAN single point (8 atoms, 500 k-points, spin-polarised, light settings): 1.9 min on 4 vCPUs (AMD EPYC)"}, {"method": "r²SCAN", "program": "VASP 6.6.1", "values": {"volume": 12.8, "a": 4.678}, "minus_measured": {"volume": -0.44, "a": -0.054}, "volume_above_measured_percent": -3.4, "magnetic_order": "ferromagnetic, undecided"}, {"method": "r²SCAN", "program": "ABINIT 10.8.3", "values": {"volume": 12.86, "a": 4.686}, "minus_measured": {"volume": -0.38, "a": -0.046}, "volume_above_measured_percent": -2.9, "magnetic_order": "ferromagnetic, undecided"}, {"method": "r²SCAN+D3", "program": "our DFT code", "values": {"volume": 12.55, "a": 4.648}, "minus_measured": {"volume": -0.69, "a": -0.084}, "volume_above_measured_percent": -5.2, "magnetic_order": "ferromagnetic, undecided", "vCPU_hours": 1.5, "longest_run": "Our DFT code, r²SCAN+D3 single point (8 atoms, 500 k-points, spin-polarised, light settings): 4.7 min on 4 vCPUs (Intel Xeon)"}, {"method": "r²SCAN+D4", "program": "our DFT code", "values": {"volume": 12.7, "a": 4.666}, "minus_measured": {"volume": -0.54, "a": -0.066}, "volume_above_measured_percent": -4.1, "magnetic_order": "ferromagnetic, undecided", "vCPU_hours": 1.3, "longest_run": "Our DFT code, r²SCAN+D4 single point (8 atoms, 500 k-points, spin-polarised, light settings): 2.2 min on 4 vCPUs (AMD EPYC)"}, {"method": "r²SCAN+rVV10", "program": "our DFT code", "values": {"volume": 12.71, "a": 4.668}, "minus_measured": {"volume": -0.53, "a": -0.064}, "volume_above_measured_percent": -4.0, "magnetic_order": "ferromagnetic, undecided", "vCPU_hours": 1.6, "longest_run": "Our DFT code, r²SCAN+rVV10 single point (16 atoms, 250 k-points, spin-polarised, light settings): 2.2 min on 16 vCPUs (Intel Xeon)"}, {"method": "SCAN", "program": "VASP 6.6.1", "values": {"volume": 12.74, "a": 4.671}, "minus_measured": {"volume": -0.5, "a": -0.061}, "volume_above_measured_percent": -3.8, "magnetic_order": "ferromagnetic"}], "hybrid functionals": [{"method": "B3LYP", "program": "our DFT code", "values": {"volume": 13.01, "a": 4.704}, "minus_measured": {"volume": -0.23, "a": -0.028}, "volume_above_measured_percent": -1.8, "magnetic_order": "ferromagnetic, too faint to trust", "vCPU_hours": 2.2, "longest_run": "Our DFT code, r²SCAN single point (8 atoms, 500 k-points, spin-polarised, light settings): 1.9 min on 4 vCPUs (AMD EPYC)"}, {"method": "HSE06", "program": "our DFT code", "values": {"volume": 12.64, "a": 4.659}, "minus_measured": {"volume": -0.6, "a": -0.073}, "volume_above_measured_percent": -4.6, "magnetic_order": "ferromagnetic, too faint to trust", "vCPU_hours": 2.0, "longest_run": "Our DFT code, HSE06 relaxation (8 atoms, 108 k-points, spin-polarised, 3 steps): 2.0 min on 16 vCPUs (Intel Xeon)"}, {"method": "HSE06+D3", "program": "our DFT code", "values": {"volume": 11.97, "a": 4.575}, "minus_measured": {"volume": -1.27, "a": -0.157}, "volume_above_measured_percent": -9.6, "magnetic_order": "ferromagnetic", "vCPU_hours": 2.4, "longest_run": "Our DFT code, r²SCAN+rVV10 single point (16 atoms, 250 k-points, spin-polarised, light settings): 2.2 min on 16 vCPUs (Intel Xeon)"}, {"method": "HSEsol", "program": "our DFT code", "values": {"volume": 12.33, "a": 4.621}, "minus_measured": {"volume": -0.91, "a": -0.111}, "volume_above_measured_percent": -6.9, "magnetic_order": "ferromagnetic", "vCPU_hours": 2.1, "longest_run": "Our DFT code, r²SCAN single point (8 atoms, 500 k-points, spin-polarised, light settings): 1.9 min on 4 vCPUs (AMD EPYC)"}, {"method": "PBE0", "program": "our DFT code", "values": {"volume": 12.65, "a": 4.661}, "minus_measured": {"volume": -0.59, "a": -0.071}, "volume_above_measured_percent": -4.5, "magnetic_order": "none", "vCPU_hours": 3.8, "longest_run": "Our DFT code, PBE0 relaxation (8 atoms, 108 k-points, spin-polarised, 4 steps): 5.6 min on 16 vCPUs (Intel Xeon)"}, {"method": "r²SCAN0", "program": "our DFT code", "values": {"volume": 12.54, "a": 4.646}, "minus_measured": {"volume": -0.7, "a": -0.086}, "volume_above_measured_percent": -5.3, "magnetic_order": "ferromagnetic, too faint to trust", "vCPU_hours": 2.8, "longest_run": "Our DFT code, r²SCAN0 relaxation (8 atoms, 108 k-points, spin-polarised, 4 steps): 3.6 min on 16 vCPUs (AMD EPYC)"}, {"method": "r²SCANh", "program": "our DFT code", "values": {"volume": 12.66, "a": 4.661}, "minus_measured": {"volume": -0.58, "a": -0.071}, "volume_above_measured_percent": -4.4, "magnetic_order": "ferromagnetic", "vCPU_hours": 1.7, "longest_run": "Our DFT code, r²SCAN single point (8 atoms, 500 k-points, spin-polarised, light settings): 1.9 min on 4 vCPUs (AMD EPYC)"}]}, "without_a_value": [{"methods": ["PBE+U in our DFT code"], "why": "Our set-up doesn't run it: PBE+U's Hubbard U and elements' energies were fitted to oxides, and don't hold in an alloy."}, {"methods": ["OFR2 in VASP"], "why": "It gave no result. The electrons settled in another state when the bands were calculated."}]}